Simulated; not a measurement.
{"formula": "GdPt2", "space_group": "Fd-3m", "property": "magnetic order and moments", "units": {"net spin moment": "μB per formula unit"}, "notes": ["A measured moment includes the orbital part, which a calculation without spin–orbit coupling leaves out.", "The measured volume is a single paper's, mostly at room temperature, and other papers' can differ from it by 1 or 2%.", "The starting structure is a measured one from the Crystallography Open Database, with 6 atoms in the primitive cell.", "Each ground state has the lowest of a few collinear magnetic orders, which needn't be the real crystal's.", "A method without structure_from relaxed the crystal itself. Its time sums all of its runs on this crystal, with any search of magnetic orders. A method with structure_from starts from that ground state, whose runs its time leaves out, and so does one with relaxed_again_from, which then relaxes the crystal by its own method. Runs on elements and free atoms, which many crystals share, are mostly left out too. Machines differ, so like runs' times can differ severalfold. K-points are counted before symmetry."], "measured": [{"quantity": "net moment", "value": 7, "conditions": "roughly, by magnetic measurements", "source": "Tari et al., Journal of the Less-Common Metals, 1981"}], "calculated": {"the local density approximation": [{"method": "LDA, of the spins alone", "program": "our DFT code", "qualified_as": {"net spin moment": "in its own antiferromagnetic order"}, "values": {"net spin moment": 0.0}, "minus_measured": {"net spin moment": -7.0}, "volume_above_measured_percent": -2.9, "magnetic_order": "antiferromagnetic, undecided", "vCPU_hours": 0.17, "longest_run": "Our DFT code, LDA single point with band energies (6 atoms, 9×9×9 k-mesh, bands at 72 k-points, spin-polarised): 31 s on 4 vCPUs (Intel Xeon)"}], "GGAs": [{"method": "AM05, of the spins alone", "program": "VASP 6.6.1", "values": {"net spin moment": 7.01}, "minus_measured": {"net spin moment": 0.01}, "volume_above_measured_percent": -1.0, "magnetic_order": "ferromagnetic, undecided"}, {"method": "BLYP, of the spins alone", "program": "our DFT code", "qualified_as": {"net spin moment": "in its own antiferromagnetic order"}, "caution": "Some of these results are doubtful; see the notes after them.", "values": {"net spin moment": 0.0}, "minus_measured": {"net spin moment": -7.0}, "volume_above_measured_percent": 9.5, "magnetic_order": "antiferromagnetic, undecided", "vCPU_hours": 0.22, "longest_run": "Our DFT code, BLYP single point with band energies (6 atoms, 9×9×9 k-mesh, bands at 72 k-points, spin-polarised): 35 s on 4 vCPUs (Intel Xeon)", "notes_on_the_results": {"notes": ["The order that is lowest in the list has no final run to set against this one, so the pattern of the opposed spins is in doubt."]}}, {"method": "PBE, of the spins alone", "program": "VASP 6.6.1", "qualified_as": {"net spin moment": "in its own antiferromagnetic order"}, "values": {"net spin moment": 0.0}, "minus_measured": {"net spin moment": -7.0}, "volume_above_measured_percent": 3.8, "magnetic_order": "antiferromagnetic, undecided"}, {"method": "PBE, of the spins alone", "program": "our DFT code", "qualified_as": {"net spin moment": "in its own antiferromagnetic order"}, "values": {"net spin moment": 0.0}, "minus_measured": {"net spin moment": -7.0}, "volume_above_measured_percent": 3.7, "magnetic_order": "antiferromagnetic, undecided", "vCPU_hours": 0.36, "longest_run": "Our DFT code, PBE single point with band energies (12 atoms, 512 k-points, bands at 98 k-points, spin-polarised): 29 s on 16 vCPUs (Intel Xeon)"}, {"method": "PBEsol, of the spins alone", "program": "our DFT code", "qualified_as": {"net spin moment": "in its own antiferromagnetic order"}, "values": {"net spin moment": 0.0}, "minus_measured": {"net spin moment": -7.0}, "volume_above_measured_percent": -0.7, "magnetic_order": "antiferromagnetic, undecided", "vCPU_hours": 0.45, "longest_run": "Our DFT code, PBEsol single point with band energies (12 atoms, 512 k-points, bands at 98 k-points, spin-polarised): 41 s on 16 vCPUs (Intel Xeon)"}, {"method": "PBEsol, of the spins alone", "program": "VASP 6.6.1", "qualified_as": {"net spin moment": "in its own antiferromagnetic order"}, "values": {"net spin moment": 0.0}, "minus_measured": {"net spin moment": -7.0}, "volume_above_measured_percent": -0.7, "magnetic_order": "antiferromagnetic, undecided"}, {"method": "revPBE, of the spins alone", "program": "our DFT code", "qualified_as": {"net spin moment": "in its own antiferromagnetic order"}, "values": {"net spin moment": 0.0}, "minus_measured": {"net spin moment": -7.0}, "volume_above_measured_percent": 5.3, "magnetic_order": "antiferromagnetic, undecided", "vCPU_hours": 0.32, "longest_run": "Our DFT code, revPBE single point with band energies (12 atoms, 512 k-points, bands at 98 k-points, spin-polarised): 30 s on 16 vCPUs (Intel Xeon)"}, {"method": "RPBE, of the spins alone", "program": "our DFT code", "qualified_as": {"net spin moment": "in its own antiferromagnetic order"}, "values": {"net spin moment": 0.0}, "minus_measured": {"net spin moment": -7.0}, "volume_above_measured_percent": 5.9, "magnetic_order": "antiferromagnetic, undecided", "vCPU_hours": 0.42, "longest_run": "Our DFT code, RPBE single point (12 atoms, 216 k-points, spin-polarised, light settings): 31 s on 4 vCPUs (Intel Xeon)"}], "GGAs with dispersion forces": [{"method": "BEEF-vdW, of the spins alone", "program": "VASP 6.6.1", "qualified_as": {"net spin moment": "in its own antiferromagnetic order"}, "values": {"net spin moment": 0.0}, "minus_measured": {"net spin moment": -7.0}, "volume_above_measured_percent": 5.9, "magnetic_order": "antiferromagnetic, undecided"}, {"method": "optB86b-vdW, of the spins alone", "program": "VASP 6.6.1", "qualified_as": {"net spin moment": "in its own antiferromagnetic order"}, "values": {"net spin moment": 0.0}, "minus_measured": {"net spin moment": -7.0}, "volume_above_measured_percent": 1.6, "magnetic_order": "antiferromagnetic, undecided"}, {"method": "optB88-vdW, of the spins alone", "program": "VASP 6.6.1", "qualified_as": {"net spin moment": "in its own antiferromagnetic order"}, "values": {"net spin moment": 0.0}, "minus_measured": {"net spin moment": -7.0}, "volume_above_measured_percent": 3.6, "magnetic_order": "antiferromagnetic, undecided"}, {"method": "PBE+D3, of the spins alone", "program": "our DFT code", "qualified_as": {"net spin moment": "in its own antiferromagnetic order"}, "values": {"net spin moment": 0.0}, "minus_measured": {"net spin moment": -7.0}, "volume_above_measured_percent": 0.0, "magnetic_order": "antiferromagnetic, undecided", "vCPU_hours": 0.27, "longest_run": "Our DFT code, PBE+D3 single point (12 atoms, 216 k-points, spin-polarised, light settings): 28 s on 4 vCPUs (Intel Xeon)"}, {"method": "rev-vdW-DF2, of the spins alone", "program": "VASP 6.6.1", "qualified_as": {"net spin moment": "in its own antiferromagnetic order"}, "values": {"net spin moment": 0.0}, "minus_measured": {"net spin moment": -7.0}, "volume_above_measured_percent": 1.8, "magnetic_order": "antiferromagnetic, undecided"}, {"method": "revPBE+D3, of the spins alone", "program": "our DFT code", "qualified_as": {"net spin moment": "in its own antiferromagnetic order"}, "values": {"net spin moment": 0.0}, "minus_measured": {"net spin moment": -7.0}, "volume_above_measured_percent": -1.6, "magnetic_order": "antiferromagnetic, undecided", "vCPU_hours": 0.23, "longest_run": "Our DFT code, revPBE+D3 single point (12 atoms, 216 k-points, spin-polarised, light settings): 17 s on 4 vCPUs (AMD EPYC)"}, {"method": "rVV10, of the spins alone", "program": "VASP 6.6.1", "qualified_as": {"net spin moment": "in its own antiferromagnetic order"}, "values": {"net spin moment": 0.0}, "minus_measured": {"net spin moment": -7.0}, "volume_above_measured_percent": 6.5, "magnetic_order": "antiferromagnetic, undecided"}, {"method": "vdW-DF-cx, of the spins alone", "program": "VASP 6.6.1", "qualified_as": {"net spin moment": "in its own antiferromagnetic order"}, "values": {"net spin moment": 0.0}, "minus_measured": {"net spin moment": -7.0}, "volume_above_measured_percent": 0.0, "magnetic_order": "antiferromagnetic, undecided"}, {"method": "vdW-DF2, of the spins alone", "program": "VASP 6.6.1", "qualified_as": {"net spin moment": "in its own antiferromagnetic order"}, "values": {"net spin moment": 0.0}, "minus_measured": {"net spin moment": -7.0}, "volume_above_measured_percent": 13.8, "magnetic_order": "antiferromagnetic, undecided"}, {"method": "vdW-DF3-opt2, of the spins alone", "program": "VASP 6.6.1", "qualified_as": {"net spin moment": "in its own antiferromagnetic order"}, "values": {"net spin moment": 0.0}, "minus_measured": {"net spin moment": -7.0}, "volume_above_measured_percent": 1.6, "magnetic_order": "antiferromagnetic, undecided"}], "meta-GGAs": [{"method": "LAK, of the spins alone", "program": "VASP 6.6.1", "values": {"net spin moment": 7.22}, "minus_measured": {"net spin moment": 0.22}, "volume_above_measured_percent": 5.9, "magnetic_order": "ferromagnetic"}, {"method": "r²SCAN+D3, of the spins alone", "program": "our DFT code", "values": {"net spin moment": 7.13}, "minus_measured": {"net spin moment": 0.13}, "volume_above_measured_percent": 0.1, "magnetic_order": "ferromagnetic, undecided", "vCPU_hours": 0.38, "longest_run": "Our DFT code, r²SCAN+D3 single point with band energies (6 atoms, 1,024 k-points, bands at 72 k-points, spin-polarised): 30 s on 4 vCPUs (Intel Xeon)"}, {"method": "r²SCAN+D4, of the spins alone", "program": "our DFT code", "values": {"net spin moment": 7.14}, "minus_measured": {"net spin moment": 0.14}, "volume_above_measured_percent": 0.8, "magnetic_order": "ferromagnetic, undecided", "vCPU_hours": 0.33, "longest_run": "Our DFT code, r²SCAN+D4 single point with band energies (6 atoms, 1,024 k-points, bands at 72 k-points, spin-polarised): 29 s on 4 vCPUs (Intel Xeon)"}, {"method": "r²SCAN+rVV10, of the spins alone", "program": "our DFT code", "values": {"net spin moment": 7.14}, "minus_measured": {"net spin moment": 0.14}, "volume_above_measured_percent": 0.4, "magnetic_order": "ferromagnetic, undecided", "vCPU_hours": 0.45, "longest_run": "Our DFT code, r²SCAN+rVV10 single point (12 atoms, 512 k-points, spin-polarised): 31 s on 16 vCPUs (Intel Xeon)"}, {"method": "r²SCAN, of the spins alone", "program": "our DFT code", "values": {"net spin moment": 7.14}, "minus_measured": {"net spin moment": 0.14}, "volume_above_measured_percent": 1.7, "magnetic_order": "ferromagnetic, undecided", "vCPU_hours": 0.33, "longest_run": "Our DFT code, r²SCAN single point with band energies (6 atoms, 1,024 k-points, bands at 72 k-points, spin-polarised): 29 s on 4 vCPUs (Intel Xeon)"}, {"method": "r²SCAN, of the spins alone", "program": "VASP 6.6.1", "values": {"net spin moment": 7.14}, "minus_measured": {"net spin moment": 0.14}, "volume_above_measured_percent": 1.6, "magnetic_order": "ferromagnetic, undecided"}, {"method": "r²SCAN, of the spins alone", "program": "ABINIT 10.8.3", "values": {"net spin moment": 7.15}, "minus_measured": {"net spin moment": 0.15}, "volume_above_measured_percent": 2.5, "magnetic_order": "ferromagnetic, undecided"}], "hybrid functionals": [{"method": "B3LYP, of the spins alone", "program": "our DFT code", "qualified_as": {"net spin moment": "in its own antiferromagnetic order"}, "values": {"net spin moment": 0.0}, "minus_measured": {"net spin moment": -7.0}, "volume_above_measured_percent": 6.5, "magnetic_order": "antiferromagnetic, undecided", "vCPU_hours": 7.3, "longest_run": "Our DFT code, B3LYP relaxation (12 atoms, 64 k-points, spin-polarised, 6 steps): 11 min on 16 vCPUs (AMD EPYC)"}, {"method": "HSE06+D3, of the spins alone", "program": "our DFT code", "qualified_as": {"net spin moment": "in its own antiferromagnetic order"}, "values": {"net spin moment": 0.0}, "minus_measured": {"net spin moment": -7.0}, "volume_above_measured_percent": -3.2, "magnetic_order": "antiferromagnetic, undecided", "vCPU_hours": 5.0, "longest_run": "Our DFT code, HSE06+D3 relaxation (12 atoms, 64 k-points, spin-polarised, 5 steps): 7.4 min on 16 vCPUs (AMD EPYC)"}, {"method": "HSE06, of the spins alone", "program": "our DFT code", "qualified_as": {"net spin moment": "in its own antiferromagnetic order"}, "values": {"net spin moment": 0.0}, "minus_measured": {"net spin moment": -7.0}, "volume_above_measured_percent": 1.6, "magnetic_order": "antiferromagnetic, undecided", "vCPU_hours": 6.6, "longest_run": "Our DFT code, HSE06 relaxation (12 atoms, 64 k-points, spin-polarised, 5 steps): 13 min on 16 vCPUs (Intel Xeon)"}, {"method": "HSEsol, of the spins alone", "program": "our DFT code", "qualified_as": {"net spin moment": "in its own antiferromagnetic order"}, "values": {"net spin moment": 0.0}, "minus_measured": {"net spin moment": -7.0}, "volume_above_measured_percent": -1.0, "magnetic_order": "antiferromagnetic, undecided", "vCPU_hours": 6.4, "longest_run": "Our DFT code, HSEsol relaxation (12 atoms, 64 k-points, spin-polarised, 5 steps): 15 min on 16 vCPUs (Intel Xeon)"}, {"method": "PBE0, of the spins alone", "program": "our DFT code", "qualified_as": {"net spin moment": "in its own antiferromagnetic order"}, "values": {"net spin moment": 0.0}, "minus_measured": {"net spin moment": -7.0}, "volume_above_measured_percent": 1.8, "magnetic_order": "antiferromagnetic, undecided", "vCPU_hours": 5.5, "longest_run": "Our DFT code, PBE0 relaxation (12 atoms, 64 k-points, spin-polarised, 5 steps): 9.2 min on 16 vCPUs (AMD EPYC)"}, {"method": "r²SCAN0, of the spins alone", "program": "our DFT code", "values": {"net spin moment": 7.15}, "minus_measured": {"net spin moment": 0.15}, "volume_above_measured_percent": 0.6, "magnetic_order": "ferromagnetic, undecided", "vCPU_hours": 5.8, "longest_run": "Our DFT code, r²SCAN0 relaxation (12 atoms, 64 k-points, spin-polarised, 4 steps): 9.3 min on 16 vCPUs (AMD EPYC)"}, {"method": "r²SCANh, of the spins alone", "program": "our DFT code", "values": {"net spin moment": 7.15}, "minus_measured": {"net spin moment": 0.15}, "volume_above_measured_percent": 1.2, "magnetic_order": "ferromagnetic, undecided", "vCPU_hours": 4.4, "longest_run": "Our DFT code, r²SCANh relaxation (12 atoms, 64 k-points, spin-polarised, 5 steps): 7.8 min on 16 vCPUs (AMD EPYC)"}]}, "without_a_value": [{"methods": ["SCAN in VASP"], "why": "Our set-up doesn't run it."}, {"methods": ["revTPSS in VASP"], "why": "Our set-up doesn't run it."}, {"methods": ["MS2 in VASP"], "why": "Our set-up doesn't run it."}, {"methods": ["r²SCAN-L in VASP"], "why": "Our set-up doesn't run it."}, {"methods": ["OFR2 in VASP"], "why": "Our set-up doesn't run it."}]}